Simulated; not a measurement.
{"formula": "UAs2", "space_group": "P4/nmm", "property": "cell", "units": {"volume": "Å³ per atom", "a": "Å", "c": "Å"}, "notes": ["The measured volume is a single paper's, mostly at room temperature, and other papers' can differ from it by 1 or 2%.", "A calculated cell leaves out zero-point and thermal expansion, unless its method names them.", "The starting structure is a measured one from the Crystallography Open Database, with 6 atoms in the primitive cell.", "Each ground state has the lowest of a few collinear magnetic orders, which needn't be the real crystal's.", "A method without structure_from relaxed the crystal itself. Its time sums all of its runs on this crystal, with any search of magnetic orders. A method with structure_from starts from that ground state, whose runs its time leaves out, and so does one with relaxed_again_from, which then relaxes the crystal by its own method. Runs on elements and free atoms, which many crystals share, are mostly left out too. Machines differ, so like runs' times can differ severalfold. K-points are counted before symmetry."], "measured": [{"quantity": "volume", "value": 21.15, "conditions": "at an unlisted temperature", "source": "Journal de Physique (Paris) 26, 561, 1965; COD 1541347"}, {"quantity": "a", "value": 3.954, "conditions": "at an unlisted temperature", "source": "Journal de Physique (Paris) 26, 561, 1965; COD 1541347"}, {"quantity": "c", "value": 8.116, "conditions": "at an unlisted temperature", "source": "Journal de Physique (Paris) 26, 561, 1965; COD 1541347"}], "calculated": {"learned potentials": [{"method": "MACE-MPA-0 (a learned potential that was trained on PBE), at its own relaxed structure and not DFT's", "program": "UPET 0.3.1; MACE 0.3.16; ASE 3.30", "calculation": "a look by learned potentials", "values": {"volume": 21.19}, "minus_measured": {"volume": 0.04}, "vCPU_hours": 0.21, "longest_run": "The learned potentials MACE-MPA-0, PET-MAD, PET-OMat and PET-OMATPES, relaxation in each (2 atoms): 41 s on 4 vCPUs (AMD EPYC)", "time_is_shared_with": ["PET-OMATPES", "PET-OMat"]}, {"method": "PET-OMat (a learned potential that was trained on PBE), at its own relaxed structure and not DFT's", "program": "UPET 0.3.1; MACE 0.3.16; ASE 3.30", "calculation": "a look by learned potentials", "values": {"volume": 21.18}, "minus_measured": {"volume": 0.03}, "vCPU_hours": 0.21, "longest_run": "The learned potentials MACE-MPA-0, PET-MAD, PET-OMat and PET-OMATPES, relaxation in each (2 atoms): 41 s on 4 vCPUs (AMD EPYC)", "time_is_shared_with": ["PET-OMATPES", "MACE-MPA-0"]}, {"method": "PET-OMATPES (a learned potential that was trained on r²SCAN), at its own relaxed structure and not DFT's", "program": "UPET 0.3.1; MACE 0.3.16; ASE 3.30", "calculation": "a look by learned potentials", "values": {"volume": 21.85}, "minus_measured": {"volume": 0.7}, "vCPU_hours": 0.21, "longest_run": "The learned potentials MACE-MPA-0, PET-MAD, PET-OMat and PET-OMATPES, relaxation in each (2 atoms): 41 s on 4 vCPUs (AMD EPYC)", "time_is_shared_with": ["PET-OMat", "MACE-MPA-0"]}], "the local density approximation": [{"method": "LDA", "program": "our DFT code", "values": {"volume": 19.76, "a": 3.887, "c": 7.846}, "minus_measured": {"volume": -1.39, "a": -0.067, "c": -0.27}, "volume_above_measured_percent": -6.6, "magnetic_order": "antiferromagnetic", "vCPU_hours": 0.61, "longest_run": "Our DFT code, LDA single point (12 atoms, 392 k-points, spin-polarised): 1.7 min on 4 vCPUs (AMD EPYC)"}], "GGAs": [{"method": "AM05", "program": "VASP 6.6.1", "values": {"volume": 20.02, "a": 3.903, "c": 7.882}, "minus_measured": {"volume": -1.13, "a": -0.051, "c": -0.234}, "volume_above_measured_percent": -5.4, "magnetic_order": "antiferromagnetic"}, {"method": "BLYP", "program": "our DFT code", "values": {"volume": 23.15, "a": 4.072, "c": 8.376}, "minus_measured": {"volume": 2.0, "a": 0.118, "c": 0.26}, "volume_above_measured_percent": 9.5, "magnetic_order": "antiferromagnetic", "vCPU_hours": 2.7, "longest_run": "Our DFT code, BLYP single point (24 atoms, 90 k-points, spin-polarised, light settings): 2.4 min on 16 vCPUs (Intel Xeon)"}, {"method": "PBE", "program": "VASP 6.6.1", "values": {"volume": 21.16, "a": 3.965, "c": 8.076}, "minus_measured": {"volume": 0.01, "a": 0.011, "c": -0.04}, "volume_above_measured_percent": 0.1, "magnetic_order": "antiferromagnetic, undecided"}, {"method": "PBE", "program": "our DFT code", "values": {"volume": 21.19, "a": 3.967, "c": 8.075}, "minus_measured": {"volume": 0.04, "a": 0.013, "c": -0.041}, "volume_above_measured_percent": 0.2, "magnetic_order": "antiferromagnetic", "vCPU_hours": 0.84, "longest_run": "Our DFT code, PBE relaxation (6 atoms, 648 k-points, spin-polarised, 5 steps): 45 s on 16 vCPUs (Intel Xeon)"}, {"method": "PBEsol", "program": "our DFT code", "values": {"volume": 20.19, "a": 3.913, "c": 7.911}, "minus_measured": {"volume": -0.96, "a": -0.041, "c": -0.205}, "volume_above_measured_percent": -4.5, "magnetic_order": "antiferromagnetic", "vCPU_hours": 0.9, "longest_run": "Our DFT code, PBEsol relaxation (12 atoms, 392 k-points, spin-polarised, 5 steps): 46 s on 16 vCPUs (AMD EPYC)"}, {"method": "PBEsol", "program": "VASP 6.6.1", "values": {"volume": 20.16, "a": 3.91, "c": 7.91}, "minus_measured": {"volume": -0.99, "a": -0.044, "c": -0.206}, "volume_above_measured_percent": -4.7, "magnetic_order": "antiferromagnetic"}, {"method": "revPBE", "program": "our DFT code", "values": {"volume": 21.54, "a": 3.987, "c": 8.132}, "minus_measured": {"volume": 0.39, "a": 0.033, "c": 0.016}, "volume_above_measured_percent": 1.9, "magnetic_order": "antiferromagnetic", "vCPU_hours": 1.5, "longest_run": "Our DFT code, revPBE relaxation (12 atoms, 160 k-points, spin-polarised, 6 steps): 1.8 min on 16 vCPUs (AMD EPYC)"}, {"method": "RPBE", "program": "our DFT code", "values": {"volume": 21.69, "a": 3.995, "c": 8.156}, "minus_measured": {"volume": 0.54, "a": 0.041, "c": 0.04}, "volume_above_measured_percent": 2.6, "magnetic_order": "antiferromagnetic", "vCPU_hours": 1.4, "longest_run": "Our DFT code, RPBE relaxation (12 atoms, 160 k-points, spin-polarised, 5 steps): 92 s on 16 vCPUs (Intel Xeon)"}], "GGAs with dispersion forces": [{"method": "BEEF-vdW", "program": "VASP 6.6.1", "values": {"volume": 22.11, "a": 4.014, "c": 8.232}, "minus_measured": {"volume": 0.96, "a": 0.06, "c": 0.116}, "volume_above_measured_percent": 4.5, "magnetic_order": "antiferromagnetic"}, {"method": "optB86b-vdW", "program": "VASP 6.6.1", "values": {"volume": 20.82, "a": 3.946, "c": 8.021}, "minus_measured": {"volume": -0.33, "a": -0.008, "c": -0.095}, "volume_above_measured_percent": -1.6, "magnetic_order": "antiferromagnetic, undecided"}, {"method": "optB88-vdW", "program": "VASP 6.6.1", "values": {"volume": 21.44, "a": 3.979, "c": 8.125}, "minus_measured": {"volume": 0.29, "a": 0.025, "c": 0.009}, "volume_above_measured_percent": 1.4, "magnetic_order": "antiferromagnetic, undecided"}, {"method": "PBE+D3", "program": "our DFT code", "values": {"volume": 20.32, "a": 3.92, "c": 7.936}, "minus_measured": {"volume": -0.83, "a": -0.034, "c": -0.18}, "volume_above_measured_percent": -3.9, "magnetic_order": "antiferromagnetic, undecided", "vCPU_hours": 1.5, "longest_run": "Our DFT code, PBE+D3 relaxation (12 atoms, 160 k-points, spin-polarised, 6 steps): 89 s on 16 vCPUs (Intel Xeon)"}, {"method": "rev-vdW-DF2", "program": "VASP 6.6.1", "values": {"volume": 20.93, "a": 3.952, "c": 8.038}, "minus_measured": {"volume": -0.22, "a": -0.002, "c": -0.078}, "volume_above_measured_percent": -1.0, "magnetic_order": "antiferromagnetic, undecided"}, {"method": "revPBE+D3", "program": "our DFT code", "values": {"volume": 19.9, "a": 3.896, "c": 7.868}, "minus_measured": {"volume": -1.25, "a": -0.058, "c": -0.248}, "volume_above_measured_percent": -5.9, "magnetic_order": "antiferromagnetic, undecided", "vCPU_hours": 2.2, "longest_run": "Our DFT code, revPBE+D3 relaxation (12 atoms, 160 k-points, spin-polarised, 6 steps): 2.8 min on 16 vCPUs (Intel Xeon)"}, {"method": "rVV10", "program": "VASP 6.6.1", "values": {"volume": 22.4, "a": 4.033, "c": 8.263}, "minus_measured": {"volume": 1.25, "a": 0.079, "c": 0.147}, "volume_above_measured_percent": 5.9, "magnetic_order": "antiferromagnetic"}, {"method": "vdW-DF-cx", "program": "VASP 6.6.1", "values": {"volume": 20.43, "a": 3.926, "c": 7.956}, "minus_measured": {"volume": -0.72, "a": -0.028, "c": -0.16}, "volume_above_measured_percent": -3.4, "magnetic_order": "antiferromagnetic"}, {"method": "vdW-DF2", "program": "VASP 6.6.1", "values": {"volume": 24.66, "a": 4.141, "c": 8.628}, "minus_measured": {"volume": 3.51, "a": 0.187, "c": 0.512}, "volume_above_measured_percent": 16.6, "magnetic_order": "antiferromagnetic"}, {"method": "vdW-DF3-opt2", "program": "VASP 6.6.1", "values": {"volume": 20.85, "a": 3.948, "c": 8.026}, "minus_measured": {"volume": -0.3, "a": -0.006, "c": -0.09}, "volume_above_measured_percent": -1.4, "magnetic_order": "antiferromagnetic, undecided"}], "meta-GGAs": [{"method": "LAK", "program": "VASP 6.6.1", "values": {"volume": 23.29}, "minus_measured": {"volume": 2.14}, "volume_above_measured_percent": 10.1, "magnetic_order": "antiferromagnetic"}, {"method": "MS2", "program": "VASP 6.6.1", "notes": ["In our tests on magnetic metals, MS2's runs in VASP on one structure settled in states up to 0.17 eV per atom apart."], "values": {"volume": 20.51, "a": 3.929, "c": 7.97}, "minus_measured": {"volume": -0.64, "a": -0.025, "c": -0.146}, "volume_above_measured_percent": -3.0, "magnetic_order": "ferromagnetic, undecided"}, {"method": "r²SCAN", "program": "our DFT code", "values": {"volume": 21.91, "a": 3.987, "c": 8.269}, "minus_measured": {"volume": 0.76, "a": 0.033, "c": 0.153}, "volume_above_measured_percent": 3.6, "magnetic_order": "antiferromagnetic", "vCPU_hours": 14, "longest_run": "Our DFT code, r²SCAN relaxation (12 atoms, 168 k-points, spin-polarised, 12 steps): 26 min on 16 vCPUs (AMD EPYC)"}, {"method": "r²SCAN", "program": "VASP 6.6.1", "values": {"volume": 21.82, "a": 3.982, "c": 8.254}, "minus_measured": {"volume": 0.67, "a": 0.028, "c": 0.138}, "volume_above_measured_percent": 3.2, "magnetic_order": "antiferromagnetic"}, {"method": "r²SCAN+D3", "program": "our DFT code", "values": {"volume": 21.45, "a": 3.965, "c": 8.183}, "minus_measured": {"volume": 0.3, "a": 0.011, "c": 0.067}, "volume_above_measured_percent": 1.4, "magnetic_order": "antiferromagnetic", "vCPU_hours": 9.6, "longest_run": "Our DFT code, r²SCAN+D3 relaxation (12 atoms, 168 k-points, spin-polarised, 10 steps): 8.2 min on 16 vCPUs (Intel Xeon)"}, {"method": "r²SCAN+D4", "program": "our DFT code", "values": {"volume": 21.61, "a": 3.973, "c": 8.214}, "minus_measured": {"volume": 0.46, "a": 0.019, "c": 0.098}, "volume_above_measured_percent": 2.2, "magnetic_order": "antiferromagnetic", "vCPU_hours": 7.2, "longest_run": "Our DFT code, r²SCAN+D4 relaxation (12 atoms, 168 k-points, spin-polarised, 8 steps): 7.5 min on 16 vCPUs (Intel Xeon)"}, {"method": "r²SCAN+rVV10", "program": "our DFT code", "values": {"volume": 21.57, "a": 3.972, "c": 8.202}, "minus_measured": {"volume": 0.42, "a": 0.018, "c": 0.086}, "volume_above_measured_percent": 2.0, "magnetic_order": "antiferromagnetic", "vCPU_hours": 13, "longest_run": "Our DFT code, r²SCAN+rVV10 relaxation (12 atoms, 168 k-points, spin-polarised, 10 steps): 15 min on 16 vCPUs (Intel Xeon)"}, {"method": "SCAN", "program": "VASP 6.6.1", "notes": ["In our first four compounds of uranium, SCAN in VASP lay unusually far from r²SCAN, by 0.6 to 0.9 eV per U and 3 to 5% in volume. We haven't checked whether that comes from the functional or from its PAW file, which was made for PBE."], "values": {"volume": 20.63, "a": 3.921, "c": 8.054}, "minus_measured": {"volume": -0.52, "a": -0.033, "c": -0.062}, "volume_above_measured_percent": -2.4, "magnetic_order": "antiferromagnetic"}], "hybrid functionals": [{"method": "B3LYP", "program": "our DFT code", "values": {"volume": 23.76}, "minus_measured": {"volume": 2.61}, "volume_above_measured_percent": 12.3, "magnetic_order": "antiferromagnetic", "vCPU_hours": 136, "longest_run": "Our DFT code, B3LYP relaxation (12 atoms, 64 k-points, spin-polarised, 11 steps): 4.2 h on 16 vCPUs (AMD EPYC)"}, {"method": "HSE06", "program": "our DFT code", "values": {"volume": 22.01}, "minus_measured": {"volume": 0.86}, "volume_above_measured_percent": 4.1, "magnetic_order": "antiferromagnetic", "vCPU_hours": 80, "longest_run": "Our DFT code, HSE06 relaxation (12 atoms, 64 k-points, spin-polarised, 7 steps): 1.9 h on 16 vCPUs (Intel Xeon)"}, {"method": "HSE06+D3", "program": "our DFT code", "values": {"volume": 20.81, "a": 3.92, "c": 8.125}, "minus_measured": {"volume": -0.34, "a": -0.034, "c": 0.009}, "volume_above_measured_percent": -1.6, "magnetic_order": "antiferromagnetic, undecided", "vCPU_hours": 141, "longest_run": "Our DFT code, HSE06+D3 relaxation (12 atoms, 64 k-points, spin-polarised, 9 steps): 4.4 h on 16 vCPUs (Intel Xeon)"}, {"method": "HSEsol", "program": "our DFT code", "values": {"volume": 21.35, "a": 3.947, "c": 8.222}, "minus_measured": {"volume": 0.2, "a": -0.007, "c": 0.106}, "volume_above_measured_percent": 0.9, "magnetic_order": "antiferromagnetic", "vCPU_hours": 77, "longest_run": "Our DFT code, HSEsol relaxation (12 atoms, 64 k-points, spin-polarised, 8 steps): 98 min on 16 vCPUs (AMD EPYC)"}, {"method": "PBE0", "program": "our DFT code", "values": {"volume": 22.04}, "minus_measured": {"volume": 0.89}, "volume_above_measured_percent": 4.2, "magnetic_order": "antiferromagnetic", "vCPU_hours": 82, "longest_run": "Our DFT code, PBE0 relaxation (12 atoms, 64 k-points, spin-polarised, 6 steps): 96 min on 16 vCPUs (AMD EPYC)"}, {"method": "r²SCAN0", "program": "our DFT code", "values": {"volume": 22.48}, "minus_measured": {"volume": 1.33}, "volume_above_measured_percent": 6.3, "magnetic_order": "antiferromagnetic", "vCPU_hours": 121, "longest_run": "Our DFT code, r²SCAN0 relaxation (12 atoms, 64 k-points, spin-polarised, 10 steps): 4.3 h on 16 vCPUs (AMD EPYC)"}, {"method": "r²SCANh", "program": "our DFT code", "values": {"volume": 22.33}, "minus_measured": {"volume": 1.18}, "volume_above_measured_percent": 5.6, "magnetic_order": "antiferromagnetic", "vCPU_hours": 64, "longest_run": "Our DFT code, r²SCANh relaxation (12 atoms, 64 k-points, spin-polarised, 7 steps): 88 min on 16 vCPUs (Intel Xeon)"}]}, "without_a_value": [{"methods": ["r²SCAN in ABINIT"], "why": "Our set-up doesn't run it."}, {"methods": ["revTPSS in VASP"], "why": "It gave no result. It was stopped before it finished."}, {"methods": ["r²SCAN-L in VASP"], "why": "It gave no result. The electrons did not reach self-consistency."}, {"methods": ["OFR2 in VASP"], "why": "It gave no result. The electrons settled in another state when the bands were calculated."}], "notes_on_the_results": {"notes_on_several_methods": [{"methods": ["LAK", "B3LYP", "HSE06", "PBE0", "r²SCAN0", "r²SCANh"], "note": "Its relaxed structure has space group P2_1/m."}]}}